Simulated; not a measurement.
{"formula": "CrCl2", "space_group": "Pnnm", "property": "magnetic order and moments", "units": {}, "notes": ["A real order can be non-collinear, or repeat over a longer distance than any of the few arrangements that are calculated.", "A calculated order is given here only by its sort, so an antiferromagnetic one may have another pattern than the measured one.", "The measured volume is a single paper's, mostly at room temperature, and other papers' can differ from it by 1 or 2%.", "The starting structure is a measured one from the Crystallography Open Database, with 6 atoms in the primitive cell.", "The ground states with a U are in r²SCAN+U (U = 1 eV on Cr) and PBE+U (U = 2.8 eV on Cr).", "Each ground state has the lowest of a few collinear magnetic orders, which needn't be the real crystal's.", "A method without structure_from relaxed the crystal itself. Its time sums all of its runs on this crystal, with any search of magnetic orders. A method with structure_from starts from that ground state, whose runs its time leaves out, and so does one with relaxed_again_from, which then relaxes the crystal by its own method. Runs on elements and free atoms, which many crystals share, are mostly left out too. Machines differ, so like runs' times can differ severalfold. K-points are counted before symmetry."], "caution": "Some of these results are doubtful; see the notes after them.", "measured": [{"quantity": "magnetic order", "value": "antiferromagnetic", "conditions": "at 4.2 K, by neutron diffraction, on a powder", "source": "Cable et al., Physical Review, 1960"}], "calculated": {"the local density approximation": [{"method": "LDA, among collinear orders", "program": "our DFT code", "values": {"magnetic order": "antiferromagnetic"}, "volume_above_measured_percent": -15.9, "vCPU_hours": 0.88, "longest_run": "Our DFT code, LDA single point with band energies (12 atoms, 192 k-points, bands at 95 k-points, spin-polarised): 25 s on 16 vCPUs (Intel Xeon)"}], "GGAs": [{"method": "AM05, among collinear orders", "program": "VASP 6.6.1", "values": {"magnetic order": "antiferromagnetic"}, "volume_above_measured_percent": 6.7}, {"method": "BLYP, among collinear orders", "program": "our DFT code", "caution": "Some of these results are doubtful; see the notes after them.", "values": {"magnetic order": "antiferromagnetic"}, "volume_above_measured_percent": 228.1, "vCPU_hours": 0.6, "longest_run": "Our DFT code, BLYP relaxation, unconverged (6 atoms, 60 k-points, spin-polarised, 30 steps): 58 s on 4 vCPUs (AMD EPYC)", "notes_on_the_results": {"notes": ["Its relaxation moved far from the starting structure, so its bonding may differ from the real crystal's."]}}, {"method": "PBE, among collinear orders", "program": "VASP 6.6.1", "caution": "Some of these results are doubtful; see the notes after them.", "values": {"magnetic order": "antiferromagnetic"}, "volume_above_measured_percent": 12.3, "notes_on_the_results": {"notes": ["The order that is lowest in the list has no final run to set against this one, so the pattern of the opposed spins is in doubt."]}}, {"method": "PBE, among collinear orders", "program": "our DFT code", "values": {"magnetic order": "antiferromagnetic"}, "volume_above_measured_percent": 11.8, "vCPU_hours": 0.66, "longest_run": "Our DFT code, PBE single point with band energies (12 atoms, 160 k-points, bands at 43 k-points, spin-polarised): 21 s on 16 vCPUs (Intel Xeon)"}, {"method": "PBEsol, among collinear orders", "program": "our DFT code", "values": {"magnetic order": "antiferromagnetic"}, "volume_above_measured_percent": -5.9, "vCPU_hours": 0.84, "longest_run": "Our DFT code, PBEsol relaxation (24 atoms, 48 k-points, spin-polarised, 7 steps): 27 s on 16 vCPUs (Intel Xeon)"}, {"method": "PBEsol, among collinear orders", "program": "VASP 6.6.1", "values": {"magnetic order": "antiferromagnetic"}, "volume_above_measured_percent": -5.4}, {"method": "revPBE, among collinear orders", "program": "our DFT code", "caution": "Some of these results are doubtful; see the notes after them.", "values": {"magnetic order": "antiferromagnetic"}, "volume_above_measured_percent": 93.2, "vCPU_hours": 0.66, "longest_run": "Our DFT code, revPBE relaxation (12 atoms, 24 k-points, spin-polarised, 13 steps): 48 s on 4 vCPUs (AMD EPYC)", "notes_on_the_results": {"notes": ["Its relaxation moved far from the starting structure, so its bonding may differ from the real crystal's."]}}, {"method": "RPBE, among collinear orders", "program": "our DFT code", "caution": "Some of these results are doubtful; see the notes after them.", "values": {"magnetic order": "antiferromagnetic"}, "volume_above_measured_percent": 67.5, "vCPU_hours": 0.55, "longest_run": "Our DFT code, RPBE relaxation (12 atoms, 24 k-points, spin-polarised, 10 steps): 21 s on 16 vCPUs (Intel Xeon)", "notes_on_the_results": {"notes": ["Its relaxation moved far from the starting structure, so its bonding may differ from the real crystal's."]}}], "GGAs with dispersion forces": [{"method": "BEEF-vdW, among collinear orders", "program": "VASP 6.6.1", "values": {"magnetic order": "antiferromagnetic"}, "volume_above_measured_percent": 12.1}, {"method": "optB86b-vdW, among collinear orders", "program": "VASP 6.6.1", "values": {"magnetic order": "antiferromagnetic"}, "volume_above_measured_percent": -4.5}, {"method": "optB88-vdW, among collinear orders", "program": "VASP 6.6.1", "values": {"magnetic order": "antiferromagnetic"}, "volume_above_measured_percent": -2.7}, {"method": "PBE+D3, among collinear orders", "program": "our DFT code", "caution": "Some of these results are doubtful; see the notes after them.", "values": {"magnetic order": "antiferromagnetic"}, "volume_above_measured_percent": -6.4, "vCPU_hours": 0.76, "longest_run": "Our DFT code, PBE+D3 single point with band energies (12 atoms, 192 k-points, bands at 116 k-points, spin-polarised): 33 s on 16 vCPUs (Intel Xeon)"}, {"method": "rev-vdW-DF2, among collinear orders", "program": "VASP 6.6.1", "values": {"magnetic order": "antiferromagnetic"}, "volume_above_measured_percent": -4.0}, {"method": "revPBE+D3, among collinear orders", "program": "our DFT code", "caution": "Some of these results are doubtful; see the notes after them.", "values": {"magnetic order": "antiferromagnetic"}, "volume_above_measured_percent": -9.0, "vCPU_hours": 1.1, "longest_run": "Our DFT code, revPBE+D3 relaxation (24 atoms, 40 k-points, spin-polarised, 6 steps): 31 s on 16 vCPUs (AMD EPYC)"}, {"method": "rVV10, among collinear orders", "program": "VASP 6.6.1", "values": {"magnetic order": "antiferromagnetic"}, "volume_above_measured_percent": -2.2}, {"method": "vdW-DF-cx, among collinear orders", "program": "VASP 6.6.1", "values": {"magnetic order": "antiferromagnetic"}, "volume_above_measured_percent": -5.0}, {"method": "vdW-DF2, among collinear orders", "program": "VASP 6.6.1", "values": {"magnetic order": "antiferromagnetic"}, "volume_above_measured_percent": 8.2}, {"method": "vdW-DF3-opt2, among collinear orders", "program": "VASP 6.6.1", "values": {"magnetic order": "antiferromagnetic"}, "volume_above_measured_percent": -5.8}], "meta-GGAs": [{"method": "LAK, among collinear orders", "program": "VASP 6.6.1", "values": {"magnetic order": "antiferromagnetic"}, "volume_above_measured_percent": 3.5}, {"method": "MS2, among collinear orders", "program": "VASP 6.6.1", "values": {"magnetic order": "antiferromagnetic"}, "volume_above_measured_percent": 3.6}, {"method": "revTPSS, among collinear orders", "program": "VASP 6.6.1", "values": {"magnetic order": "antiferromagnetic"}, "volume_above_measured_percent": 2.8}, {"method": "r²SCAN+D3, among collinear orders", "program": "our DFT code", "caution": "Some of these results are doubtful; see the notes after them.", "values": {"magnetic order": "antiferromagnetic"}, "volume_above_measured_percent": -3.3, "vCPU_hours": 0.59, "longest_run": "Our DFT code, r²SCAN+D3 single point with band energies (12 atoms, 192 k-points, bands at 47 k-points, spin-polarised): 23 s on 16 vCPUs (AMD EPYC)"}, {"method": "r²SCAN+D4, among collinear orders", "program": "our DFT code", "values": {"magnetic order": "antiferromagnetic"}, "volume_above_measured_percent": -2.1, "vCPU_hours": 0.71, "longest_run": "Our DFT code, r²SCAN+D4 single point with band energies (12 atoms, 192 k-points, bands at 47 k-points, spin-polarised): 21 s on 16 vCPUs (Intel Xeon)"}, {"method": "r²SCAN+rVV10, among collinear orders", "program": "our DFT code", "values": {"magnetic order": "antiferromagnetic"}, "volume_above_measured_percent": -3.3, "vCPU_hours": 0.76, "longest_run": "Our DFT code, r²SCAN+rVV10 relaxation (6 atoms, 144 k-points, spin-polarised, 2 steps): 18 s on 16 vCPUs (Intel Xeon)"}, {"method": "r²SCAN, among collinear orders", "program": "our DFT code", "values": {"magnetic order": "antiferromagnetic"}, "volume_above_measured_percent": 1.4, "vCPU_hours": 0.83, "longest_run": "Our DFT code, r²SCAN single point with band energies (12 atoms, 162 k-points, bands at 54 k-points, spin-polarised): 32 s on 16 vCPUs (Intel Xeon)"}, {"method": "r²SCAN, among collinear orders", "program": "VASP 6.6.1", "values": {"magnetic order": "antiferromagnetic"}, "volume_above_measured_percent": 1.3}, {"method": "r²SCAN, among collinear orders", "program": "ABINIT 10.8.3", "values": {"magnetic order": "antiferromagnetic"}, "volume_above_measured_percent": 1.9}, {"method": "r²SCAN-L, among collinear orders", "program": "VASP 6.6.1", "caution": "Some of these results are doubtful; see the notes after them.", "values": {"magnetic order": "antiferromagnetic"}, "volume_above_measured_percent": 2.1, "notes_on_the_results": {"notes": ["The order that is lowest in the list has no final run to set against this one, so the pattern of the opposed spins is in doubt."]}}, {"method": "SCAN, among collinear orders", "program": "VASP 6.6.1", "values": {"magnetic order": "antiferromagnetic"}, "volume_above_measured_percent": 0.3}], "functionals with a Hubbard U": [{"method": "PBE+U, among collinear orders", "program": "our DFT code", "values": {"magnetic order": "antiferromagnetic"}, "volume_above_measured_percent": 15.1, "vCPU_hours": 1.1, "longest_run": "Our DFT code, PBE+U single point with band energies (24 atoms, 96 k-points, bands at 66 k-points, spin-polarised): 61 s on 16 vCPUs (Intel Xeon)"}, {"method": "r²SCAN+U, among collinear orders", "program": "our DFT code", "values": {"magnetic order": "antiferromagnetic"}, "volume_above_measured_percent": 2.6, "vCPU_hours": 0.84, "longest_run": "Our DFT code, r²SCAN+U single point (12 atoms, 128 k-points, spin-polarised): 39 s on 16 vCPUs (Intel Xeon)"}], "hybrid functionals": [{"method": "B3LYP, among a few collinear orders from r²SCAN's search", "program": "our DFT code", "qualified_as": {"magnetic order": "undecided"}, "values": {"magnetic order": "antiferromagnetic"}, "volume_above_measured_percent": 23.1, "vCPU_hours": 3.7, "longest_run": "Our DFT code, B3LYP relaxation (12 atoms, 3×3×3 k-mesh, spin-polarised, 9 steps): 2.5 min on 16 vCPUs (Intel Xeon)"}, {"method": "HSE06+D3, among a few collinear orders from r²SCAN's search", "program": "our DFT code", "caution": "Some of these results are doubtful; see the notes after them.", "values": {"magnetic order": "antiferromagnetic"}, "volume_above_measured_percent": -4.6, "vCPU_hours": 2.5, "longest_run": "Our DFT code, HSE06+D3 single point (12 atoms, 3×3×3 k-mesh, spin-polarised): 1.9 min on 16 vCPUs (Intel Xeon)"}, {"method": "HSE06, among a few collinear orders from r²SCAN's search", "program": "our DFT code", "values": {"magnetic order": "antiferromagnetic"}, "volume_above_measured_percent": 9.8, "vCPU_hours": 3.4, "longest_run": "Our DFT code, HSE06 relaxation (12 atoms, 3×3×3 k-mesh, spin-polarised, 8 steps): 4.0 min on 16 vCPUs (Intel Xeon)"}, {"method": "HSEsol, among a few collinear orders from r²SCAN's search", "program": "our DFT code", "values": {"magnetic order": "antiferromagnetic"}, "volume_above_measured_percent": -0.3, "vCPU_hours": 4.7, "longest_run": "Our DFT code, HSEsol relaxation (12 atoms, 3×3×3 k-mesh, spin-polarised, 5 steps): 4.7 min on 16 vCPUs (AMD EPYC)"}, {"method": "PBE0, among a few collinear orders from r²SCAN's search", "program": "our DFT code", "values": {"magnetic order": "antiferromagnetic"}, "volume_above_measured_percent": 9.2, "vCPU_hours": 3.0, "longest_run": "Our DFT code, PBE0 relaxation (12 atoms, 3×3×3 k-mesh, spin-polarised, 7 steps): 1.8 min on 16 vCPUs (Intel Xeon)"}, {"method": "r²SCAN0, among a few collinear orders from r²SCAN's search", "program": "our DFT code", "values": {"magnetic order": "antiferromagnetic"}, "volume_above_measured_percent": 2.7, "vCPU_hours": 2.5, "longest_run": "Our DFT code, r²SCAN0 single point (12 atoms, 3×3×3 k-mesh, spin-polarised): 2.0 min on 16 vCPUs (Intel Xeon)"}, {"method": "r²SCANh, among a few collinear orders from r²SCAN's search", "program": "our DFT code", "values": {"magnetic order": "antiferromagnetic"}, "volume_above_measured_percent": 2.2, "vCPU_hours": 2.6, "longest_run": "Our DFT code, r²SCANh relaxation (6 atoms, 54 k-points, spin-polarised, 6 steps): 2.3 min on 16 vCPUs (Intel Xeon)"}]}, "without_a_value": [{"methods": ["OFR2 in VASP"], "why": "Our set-up doesn't run it."}], "notes_on_the_results": {"notes_on_several_methods": [{"methods": ["PBE+D3, among collinear orders", "revPBE+D3, among collinear orders", "r²SCAN+D3, among collinear orders", "HSE06+D3, among a few collinear orders from r²SCAN's search"], "note": "D3's coefficients change steeply with this crystal's size, which may have given it a false cell, energy, modulus or magnetic order."}]}}